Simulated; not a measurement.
{"formula": "FeSe2", "space_group": "Pnnm", "property": "cell", "units": {"volume": "Å³ per atom", "a": "Å", "b": "Å", "c": "Å"}, "notes": ["The measured volume is a single paper's, mostly at room temperature, and other papers' can differ from it by 1 or 2%.", "A calculated cell leaves out zero-point and thermal expansion, unless its method names them.", "The starting structure is a measured one from the Crystallography Open Database, with 6 atoms in the primitive cell.", "The ground states with a U are in PBE+U (U = 3.5 eV on Fe).", "Each ground state has the lowest of a few collinear magnetic orders, which needn't be the real crystal's.", "A method without structure_from relaxed the crystal itself. Its time sums all of its runs on this crystal, with any search of magnetic orders. A method with structure_from starts from that ground state, whose runs its time leaves out, and so does one with relaxed_again_from, which then relaxes the crystal by its own method. Runs on elements and free atoms, which many crystals share, are mostly left out too. Machines differ, so like runs' times can differ severalfold. K-points are counted before symmetry."], "measured": [{"quantity": "volume", "value": 16.52, "conditions": "at 198 K", "source": "Lavina et al., Crystals, 2018; COD 9017436"}, {"quantity": "a", "value": 4.788, "conditions": "at 198 K", "source": "Lavina et al., Crystals, 2018; COD 9017436"}, {"quantity": "b", "value": 5.778, "conditions": "at 198 K", "source": "Lavina et al., Crystals, 2018; COD 9017436"}, {"quantity": "c", "value": 3.582, "conditions": "at 198 K", "source": "Lavina et al., Crystals, 2018; COD 9017436"}], "calculated": {"the local density approximation": [{"method": "LDA", "program": "our DFT code", "values": {"volume": 15.5, "a": 4.685, "b": 5.644, "c": 3.517}, "minus_measured": {"volume": -1.02, "a": -0.103, "b": -0.134, "c": -0.065}, "volume_above_measured_percent": -6.2, "magnetic_order": "none", "vCPU_hours": 0.66, "longest_run": "Our DFT code, LDA single point (12 atoms, 189 k-points, spin-polarised, light settings): 3.0 min on 4 vCPUs (Intel Xeon)"}], "GGAs": [{"method": "AM05", "program": "VASP 6.6.1", "values": {"volume": 15.82, "a": 4.716, "b": 5.682, "c": 3.542}, "minus_measured": {"volume": -0.7, "a": -0.072, "b": -0.096, "c": -0.04}, "volume_above_measured_percent": -4.2, "magnetic_order": "none"}, {"method": "BLYP", "program": "our DFT code", "values": {"volume": 17.9, "a": 4.934, "b": 5.917, "c": 3.678}, "minus_measured": {"volume": 1.38, "a": 0.146, "b": 0.139, "c": 0.096}, "volume_above_measured_percent": 8.4, "magnetic_order": "none", "vCPU_hours": 2.7, "longest_run": "Our DFT code, BLYP single point, with its SCF unconverged (12 atoms, 189 k-points, spin-polarised, light settings): 8.9 min on 4 vCPUs (Intel Xeon)"}, {"method": "PBE", "program": "our DFT code", "values": {"volume": 16.65, "a": 4.803, "b": 5.778, "c": 3.599}, "minus_measured": {"volume": 0.13, "a": 0.015, "b": 0.0, "c": 0.017}, "volume_above_measured_percent": 0.8, "magnetic_order": "none", "vCPU_hours": 0.13, "longest_run": "Our DFT code, PBE single point (12 atoms, 150 k-points, spin-polarised, light settings): 13 s on 4 vCPUs (AMD EPYC)"}, {"method": "PBEsol", "program": "our DFT code", "values": {"volume": 15.88, "a": 4.722, "b": 5.689, "c": 3.546}, "minus_measured": {"volume": -0.64, "a": -0.066, "b": -0.089, "c": -0.036}, "volume_above_measured_percent": -3.9, "magnetic_order": "none", "vCPU_hours": 0.15, "longest_run": "Our DFT code, PBEsol single point (12 atoms, 189 k-points, spin-polarised, light settings): 16 s on 4 vCPUs (AMD EPYC)"}, {"method": "revPBE", "program": "our DFT code", "values": {"volume": 16.94, "a": 4.832, "b": 5.811, "c": 3.621}, "minus_measured": {"volume": 0.42, "a": 0.044, "b": 0.033, "c": 0.039}, "volume_above_measured_percent": 2.6, "magnetic_order": "none", "vCPU_hours": 2.2, "longest_run": "Our DFT code, revPBE single point (6 atoms, 280 k-points, spin-polarised, light settings): 5.7 min on 4 vCPUs (Intel Xeon)"}, {"method": "RPBE", "program": "our DFT code", "values": {"volume": 17.07, "a": 4.844, "b": 5.825, "c": 3.629}, "minus_measured": {"volume": 0.55, "a": 0.056, "b": 0.047, "c": 0.047}, "volume_above_measured_percent": 3.3, "magnetic_order": "none", "vCPU_hours": 2.5, "longest_run": "Our DFT code, RPBE single point (6 atoms, 280 k-points, spin-polarised, light settings): 5.7 min on 4 vCPUs (Intel Xeon)"}, {"method": "PBEsol, at 300 K with vibrations, on the crystal relaxed again in that", "program": "Our DFT code; the learned potential PET-OMAD; the learned potential PET-MAD; the learned potential PET-OMat", "relaxed_again_from": "r²SCAN", "calculation": "quasi-harmonic phonons", "notes": ["Learned potentials only chose its wavevectors and screened its stability."], "values": {"volume": 16.03}, "details": {"volume": "and 15.88 without them"}, "minus_measured": {"volume": -0.49}, "vCPU_hours": 2.4, "longest_run": "Our DFT code, PBEsol single point (12 atoms, 288 k-points): 33 s on 16 vCPUs (AMD EPYC)"}], "GGAs with dispersion forces": [{"method": "BEEF-vdW", "program": "VASP 6.6.1", "values": {"volume": 17.03, "a": 4.843, "b": 5.827, "c": 3.622}, "minus_measured": {"volume": 0.51, "a": 0.055, "b": 0.049, "c": 0.04}, "volume_above_measured_percent": 3.1, "magnetic_order": "none"}, {"method": "optB86b-vdW", "program": "VASP 6.6.1", "values": {"volume": 16.43, "a": 4.789, "b": 5.758, "c": 3.576}, "minus_measured": {"volume": -0.09, "a": 0.001, "b": -0.02, "c": -0.006}, "volume_above_measured_percent": -0.5, "magnetic_order": "none"}, {"method": "optB88-vdW", "program": "VASP 6.6.1", "values": {"volume": 16.86, "a": 4.835, "b": 5.807, "c": 3.604}, "minus_measured": {"volume": 0.34, "a": 0.047, "b": 0.029, "c": 0.022}, "volume_above_measured_percent": 2.1, "magnetic_order": "none"}, {"method": "PBE+D3", "program": "our DFT code", "values": {"volume": 16.09, "a": 4.745, "b": 5.718, "c": 3.559}, "minus_measured": {"volume": -0.43, "a": -0.043, "b": -0.06, "c": -0.023}, "volume_above_measured_percent": -2.6, "magnetic_order": "none", "vCPU_hours": 0.73, "longest_run": "Our DFT code, PBE+D3 single point (12 atoms, 189 k-points, spin-polarised, light settings): 2.4 min on 4 vCPUs (Intel Xeon)"}, {"method": "rev-vdW-DF2", "program": "VASP 6.6.1", "values": {"volume": 16.46, "a": 4.791, "b": 5.761, "c": 3.578}, "minus_measured": {"volume": -0.06, "a": 0.003, "b": -0.017, "c": -0.004}, "volume_above_measured_percent": -0.4, "magnetic_order": "none"}, {"method": "revPBE+D3", "program": "our DFT code", "values": {"volume": 15.86, "a": 4.719, "b": 5.694, "c": 3.54}, "minus_measured": {"volume": -0.66, "a": -0.069, "b": -0.084, "c": -0.042}, "volume_above_measured_percent": -4.0, "magnetic_order": "none", "vCPU_hours": 0.79, "longest_run": "Our DFT code, revPBE+D3 single point (12 atoms, 189 k-points, spin-polarised, light settings): 2.6 min on 4 vCPUs (Intel Xeon)"}, {"method": "rVV10", "program": "VASP 6.6.1", "values": {"volume": 17.39, "a": 4.883, "b": 5.866, "c": 3.643}, "minus_measured": {"volume": 0.87, "a": 0.095, "b": 0.088, "c": 0.061}, "volume_above_measured_percent": 5.3, "magnetic_order": "none"}, {"method": "vdW-DF-cx", "program": "VASP 6.6.1", "values": {"volume": 16.16, "a": 4.759, "b": 5.727, "c": 3.558}, "minus_measured": {"volume": -0.36, "a": -0.029, "b": -0.051, "c": -0.024}, "volume_above_measured_percent": -2.2, "magnetic_order": "none"}, {"method": "vdW-DF2", "program": "VASP 6.6.1", "values": {"volume": 18.78, "a": 5.021, "b": 6.019, "c": 3.729}, "minus_measured": {"volume": 2.26, "a": 0.233, "b": 0.241, "c": 0.147}, "volume_above_measured_percent": 13.7, "magnetic_order": "none"}, {"method": "vdW-DF3-opt2", "program": "VASP 6.6.1", "values": {"volume": 16.38, "a": 4.783, "b": 5.752, "c": 3.573}, "minus_measured": {"volume": -0.14, "a": -0.005, "b": -0.026, "c": -0.009}, "volume_above_measured_percent": -0.8, "magnetic_order": "none"}], "meta-GGAs": [{"method": "LAK", "program": "VASP 6.6.1", "notes": ["The ground state's runs didn't search the filling of the open d or f shell, so a state of lower energy, perhaps with a gap, may have been missed."], "values": {"volume": 21.5, "a": 5.206, "b": 6.289, "c": 3.94}, "minus_measured": {"volume": 4.98, "a": 0.418, "b": 0.511, "c": 0.358}, "volume_above_measured_percent": 30.2, "magnetic_order": "antiferromagnetic"}, {"method": "MS2", "program": "VASP 6.6.1", "values": {"volume": 16.41, "a": 4.754, "b": 5.759, "c": 3.596}, "minus_measured": {"volume": -0.11, "a": -0.034, "b": -0.019, "c": 0.014}, "volume_above_measured_percent": -0.7, "magnetic_order": "none"}, {"method": "OFR2", "program": "VASP 6.6.1", "values": {"volume": 16.16, "a": 4.758, "b": 5.723, "c": 3.56}, "minus_measured": {"volume": -0.36, "a": -0.03, "b": -0.055, "c": -0.022}, "volume_above_measured_percent": -2.2, "magnetic_order": "none"}, {"method": "revTPSS", "program": "VASP 6.6.1", "values": {"volume": 16.14, "a": 4.758, "b": 5.723, "c": 3.556}, "minus_measured": {"volume": -0.38, "a": -0.03, "b": -0.055, "c": -0.026}, "volume_above_measured_percent": -2.3, "magnetic_order": "none"}, {"method": "r²SCAN", "program": "our DFT code", "values": {"volume": 16.45, "a": 4.783, "b": 5.759, "c": 3.583}, "minus_measured": {"volume": -0.07, "a": -0.005, "b": -0.019, "c": 0.001}, "volume_above_measured_percent": -0.4, "magnetic_order": "none", "vCPU_hours": 0.32, "longest_run": "Our DFT code, r²SCAN relaxation (6 atoms, 320 k-points, spin-polarised, 7 steps): 21 s on 16 vCPUs (AMD EPYC)"}, {"method": "r²SCAN", "program": "VASP 6.6.1", "values": {"volume": 16.43, "a": 4.781, "b": 5.756, "c": 3.582}, "minus_measured": {"volume": -0.09, "a": -0.007, "b": -0.022, "c": 0.0}, "volume_above_measured_percent": -0.5, "magnetic_order": "none"}, {"method": "r²SCAN+D3", "program": "our DFT code", "values": {"volume": 16.19, "a": 4.758, "b": 5.731, "c": 3.564}, "minus_measured": {"volume": -0.33, "a": -0.03, "b": -0.047, "c": -0.018}, "volume_above_measured_percent": -1.9, "magnetic_order": "none", "vCPU_hours": 1.6, "longest_run": "Our DFT code, r²SCAN+D3 relaxation (6 atoms, 350 k-points, spin-polarised, 22 steps): 2.7 min on 16 vCPUs (AMD EPYC)"}, {"method": "r²SCAN+D4", "program": "our DFT code", "values": {"volume": 16.27, "a": 4.766, "b": 5.739, "c": 3.569}, "minus_measured": {"volume": -0.25, "a": -0.022, "b": -0.039, "c": -0.013}, "volume_above_measured_percent": -1.5, "magnetic_order": "none", "vCPU_hours": 1.2, "longest_run": "Our DFT code, r²SCAN+D4 single point (6 atoms, 90 k-points, spin-polarised): 2.3 min on 4 vCPUs (Intel Xeon)"}, {"method": "r²SCAN+rVV10", "program": "our DFT code", "values": {"volume": 16.27, "a": 4.765, "b": 5.739, "c": 3.569}, "minus_measured": {"volume": -0.25, "a": -0.023, "b": -0.039, "c": -0.013}, "volume_above_measured_percent": -1.5, "magnetic_order": "none", "vCPU_hours": 0.3, "longest_run": "Our DFT code, r²SCAN+rVV10 relaxation (6 atoms, 350 k-points, spin-polarised, 6 steps): 17 s on 16 vCPUs (AMD EPYC)"}, {"method": "r²SCAN, at 300 K with vibrations", "program": "Our DFT code; the learned potential PET-OMAD; the learned potential PET-MAD; the learned potential PET-OMat", "structure_from": "r²SCAN", "calculation": "quasi-harmonic phonons", "notes": ["Learned potentials only chose its wavevectors and screened its stability."], "values": {"volume": 16.62}, "details": {"volume": "and 16.45 without them"}, "minus_measured": {"volume": 0.1}, "vCPU_hours": 5.1, "longest_run": "Our DFT code, r²SCAN single point (12 atoms, 288 k-points): 68 s on 16 vCPUs (Intel Xeon)"}], "functionals with a Hubbard U": [{"method": "PBE+U", "program": "our DFT code", "values": {"volume": 21.55, "a": 5.162, "b": 6.315, "c": 3.966}, "minus_measured": {"volume": 5.03, "a": 0.374, "b": 0.537, "c": 0.384}, "volume_above_measured_percent": 30.5, "magnetic_order": "antiferromagnetic", "vCPU_hours": 4.5, "longest_run": "Our DFT code, PBE+U relaxation (6 atoms, 400 k-points, spin-polarised, 9 steps): 5.0 min on 16 vCPUs (AMD EPYC)"}], "hybrid functionals": [{"method": "B3LYP", "program": "our DFT code", "values": {"volume": 17.67, "a": 4.857, "b": 5.909, "c": 3.694}, "minus_measured": {"volume": 1.15, "a": 0.069, "b": 0.131, "c": 0.112}, "volume_above_measured_percent": 7.0, "magnetic_order": "none", "vCPU_hours": 1.4, "longest_run": "Our DFT code, B3LYP single point (6 atoms, 72 k-points, spin-polarised): 2.0 min on 16 vCPUs (Intel Xeon)"}, {"method": "HSE06", "program": "our DFT code", "values": {"volume": 16.53, "a": 4.754, "b": 5.778, "c": 3.61}, "minus_measured": {"volume": 0.01, "a": -0.034, "b": 0.0, "c": 0.028}, "volume_above_measured_percent": 0.1, "magnetic_order": "none", "vCPU_hours": 1.5, "longest_run": "Our DFT code, HSE06 single point (6 atoms, 72 k-points, spin-polarised): 1.9 min on 16 vCPUs (AMD EPYC)"}, {"method": "HSE06+D3", "program": "our DFT code", "values": {"volume": 15.82, "a": 4.692, "b": 5.698, "c": 3.552}, "minus_measured": {"volume": -0.7, "a": -0.096, "b": -0.08, "c": -0.03}, "volume_above_measured_percent": -4.2, "magnetic_order": "none", "vCPU_hours": 3.1, "longest_run": "Our DFT code, HSE06+D3 single point (6 atoms, 72 k-points, spin-polarised): 1.7 min on 16 vCPUs (Intel Xeon)"}, {"method": "HSEsol", "program": "our DFT code", "values": {"volume": 15.9, "a": 4.7, "b": 5.703, "c": 3.559}, "minus_measured": {"volume": -0.62, "a": -0.088, "b": -0.075, "c": -0.023}, "volume_above_measured_percent": -3.7, "magnetic_order": "none", "vCPU_hours": 2.4, "longest_run": "Our DFT code, HSEsol single point with band energies (6 atoms, 192 k-points, bands at 6 k-points): 2.7 min on 16 vCPUs (Intel Xeon)"}, {"method": "PBE0", "program": "our DFT code", "values": {"volume": 16.55, "a": 4.755, "b": 5.781, "c": 3.612}, "minus_measured": {"volume": 0.03, "a": -0.033, "b": 0.003, "c": 0.03}, "volume_above_measured_percent": 0.2, "magnetic_order": "none", "vCPU_hours": 1.3, "longest_run": "Our DFT code, PBE0 single point (6 atoms, 72 k-points, spin-polarised): 65 s on 16 vCPUs (AMD EPYC)"}, {"method": "r²SCAN0", "program": "our DFT code", "values": {"volume": 16.82, "a": 4.781, "b": 5.82, "c": 3.628}, "minus_measured": {"volume": 0.3, "a": -0.007, "b": 0.042, "c": 0.046}, "volume_above_measured_percent": 1.9, "magnetic_order": "none", "vCPU_hours": 1.4, "longest_run": "Our DFT code, r²SCAN0 single point (6 atoms, 72 k-points, spin-polarised): 75 s on 16 vCPUs (AMD EPYC)"}, {"method": "r²SCANh", "program": "our DFT code", "values": {"volume": 16.46, "a": 4.766, "b": 5.766, "c": 3.594}, "minus_measured": {"volume": -0.06, "a": -0.022, "b": -0.012, "c": 0.012}, "volume_above_measured_percent": -0.3, "magnetic_order": "none", "vCPU_hours": 1.5, "longest_run": "Our DFT code, r²SCANh single point (6 atoms, 72 k-points, spin-polarised): 2.2 min on 16 vCPUs (AMD EPYC)"}]}, "without_a_value": [{"methods": ["SCAN in VASP"], "why": "Our set-up doesn't run it."}, {"methods": ["AFQMC on the volume, on r²SCAN in our DFT code"], "why": "It ran, and gave no value of this that we count. Its report says: Volume by AFQMC: no value, since the walk, which has no constraint, lost its mean phase in this supercell, so that its energy may be off by more than its error."}]}